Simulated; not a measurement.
{"formula": "Na2IrO3", "space_group": "C2/m", "property": "magnetic order and moments", "units": {"spin moment of Ir": "μB"}, "notes": ["A real order can be non-collinear, or repeat over a longer distance than any of the few arrangements that are calculated.", "An ordered moment that is measured by neutrons includes the orbital part, and in an antiferromagnet is lowered by zero-point fluctuations of the spins, while a calculated one is the spin within a sphere.", "An atom's calculated moment is the spin within a sphere whose radius is about 0.4 of its shortest bond. That isn't what is measured: in an ionic crystal it leaves out part of the ion's spin, a tenth in one test. So no difference from a measured moment is worked out.", "A calculated order is given here only by its sort, so an antiferromagnetic one may have another pattern than the measured one.", "A ground state's magnetic order is among collinear orders.", "A ground state's spin moment of Ir is of the spin within an atomic sphere.", "A hybrid's magnetic order is among a few collinear orders from r²SCAN's search.", "The starting structure is a calculated one from the Materials Project, with 12 atoms in the primitive cell.", "Each ground state has the lowest of a few collinear magnetic orders, which needn't be the real crystal's.", "A method without structure_from relaxed the crystal itself. Its time sums all of its runs on this crystal, with any search of magnetic orders. A method with structure_from starts from that ground state, whose runs its time leaves out, and so does one with relaxed_again_from, which then relaxes the crystal by its own method. Runs on elements and free atoms, which many crystals share, are mostly left out too. Machines differ, so like runs' times can differ severalfold. K-points are counted before symmetry."], "notes_on_several_methods": [{"methods": ["LDA", "AM05", "BLYP", "PBE", "PBEsol", "revPBE", "RPBE", "BEEF-vdW", "optB86b-vdW", "optB88-vdW", "PBE+D3", "rev-vdW-DF2", "revPBE+D3", "rVV10", "vdW-DF-cx", "vdW-DF2", "vdW-DF3-opt2", "MS2", "revTPSS", "r²SCAN", "r²SCAN+D3", "r²SCAN+D4", "r²SCAN+rVV10", "SCAN"], "note": "The ground state's runs didn't search the filling of the open d or f shell, so a state of lower energy, perhaps with a gap, may have been missed."}], "measured": [{"quantity": "magnetic order", "value": "antiferromagnetic", "conditions": "in a zigzag pattern, at 1.5 K, by neutron scattering, on co-aligned single crystals", "source": "Bertin et al., arXiv:2602.14563, 2026"}, {"quantity": "ordered moment of Ir", "value": 0.22, "conditions": "at a low temperature, by neutron diffraction, on a single crystal", "source": "Ye et al., arXiv:1202.3995, 2012"}], "calculated": {"the local density approximation": [{"method": "LDA", "program": "our DFT code", "qualified_as": {"magnetic order": "undecided"}, "values": {"magnetic order": "ferromagnetic", "spin moment of Ir": 0.43}, "vCPU_hours": 1.1, "longest_run": "Our DFT code, LDA single point (12 atoms, 160 k-points, spin-polarised, light settings): 46 s on 4 vCPUs (AMD EPYC)"}], "GGAs": [{"method": "AM05", "program": "VASP 6.6.1", "qualified_as": {"magnetic order": "undecided"}, "values": {"magnetic order": "ferromagnetic", "spin moment of Ir": 0.44}}, {"method": "BLYP", "program": "our DFT code", "qualified_as": {"magnetic order": "undecided"}, "values": {"magnetic order": "antiferromagnetic", "spin moment of Ir": 0.45}, "vCPU_hours": 0.9, "longest_run": "Our DFT code, BLYP single point (12 atoms, 135 k-points, spin-polarised, light settings): 55 s on 4 vCPUs (AMD EPYC)"}, {"method": "PBE", "program": "our DFT code", "qualified_as": {"magnetic order": "undecided"}, "values": {"magnetic order": "antiferromagnetic", "spin moment of Ir": 0.45}, "vCPU_hours": 0.96, "longest_run": "Our DFT code, PBE single point (12 atoms, 135 k-points, spin-polarised, light settings): 49 s on 4 vCPUs (AMD EPYC)"}, {"method": "PBEsol", "program": "our DFT code", "qualified_as": {"magnetic order": "undecided"}, "values": {"magnetic order": "ferromagnetic", "spin moment of Ir": 0.44}, "vCPU_hours": 1.1, "longest_run": "Our DFT code, PBEsol single point (12 atoms, 135 k-points, spin-polarised, light settings): 95 s on 4 vCPUs (AMD EPYC)"}, {"method": "revPBE", "program": "our DFT code", "qualified_as": {"magnetic order": "undecided"}, "values": {"magnetic order": "antiferromagnetic", "spin moment of Ir": 0.45}, "vCPU_hours": 0.89, "longest_run": "Our DFT code, revPBE single point (12 atoms, 135 k-points, spin-polarised, light settings): 47 s on 4 vCPUs (AMD EPYC)"}, {"method": "RPBE", "program": "our DFT code", "qualified_as": {"magnetic order": "undecided"}, "values": {"magnetic order": "antiferromagnetic", "spin moment of Ir": 0.46}, "vCPU_hours": 1.2, "longest_run": "Our DFT code, RPBE single point with band energies (24 atoms, 324 k-points, bands at 247 k-points, spin-polarised): 61 s on 16 vCPUs (Intel Xeon)"}], "GGAs with dispersion forces": [{"method": "BEEF-vdW", "program": "VASP 6.6.1", "qualified_as": {"magnetic order": "undecided"}, "values": {"magnetic order": "ferromagnetic", "spin moment of Ir": 0.47}}, {"method": "optB86b-vdW", "program": "VASP 6.6.1", "qualified_as": {"magnetic order": "undecided"}, "values": {"magnetic order": "ferromagnetic", "spin moment of Ir": 0.45}}, {"method": "optB88-vdW", "program": "VASP 6.6.1", "qualified_as": {"magnetic order": "undecided"}, "values": {"magnetic order": "ferromagnetic", "spin moment of Ir": 0.46}}, {"method": "PBE+D3", "program": "our DFT code", "qualified_as": {"magnetic order": "undecided"}, "values": {"magnetic order": "ferromagnetic", "spin moment of Ir": 0.45}, "vCPU_hours": 1.0, "longest_run": "Our DFT code, PBE+D3 single point (24 atoms, 96 k-points, spin-polarised, light settings): 23 s on 16 vCPUs (AMD EPYC)"}, {"method": "rev-vdW-DF2", "program": "VASP 6.6.1", "qualified_as": {"magnetic order": "undecided"}, "values": {"magnetic order": "ferromagnetic", "spin moment of Ir": 0.45}}, {"method": "revPBE+D3", "program": "our DFT code", "qualified_as": {"magnetic order": "undecided"}, "values": {"magnetic order": "ferromagnetic", "spin moment of Ir": 0.45}, "vCPU_hours": 0.96, "longest_run": "Our DFT code, revPBE+D3 single point (24 atoms, 405 k-points, spin-polarised): 24 s on 16 vCPUs (AMD EPYC)"}, {"method": "rVV10", "program": "VASP 6.6.1", "qualified_as": {"magnetic order": "undecided"}, "values": {"magnetic order": "ferromagnetic", "spin moment of Ir": 0.47}}, {"method": "vdW-DF-cx", "program": "VASP 6.6.1", "qualified_as": {"magnetic order": "undecided"}, "values": {"magnetic order": "ferromagnetic", "spin moment of Ir": 0.45}}, {"method": "vdW-DF2", "program": "VASP 6.6.1", "qualified_as": {"magnetic order": "undecided"}, "values": {"magnetic order": "ferromagnetic", "spin moment of Ir": 0.47}}, {"method": "vdW-DF3-opt2", "program": "VASP 6.6.1", "qualified_as": {"magnetic order": "undecided"}, "values": {"magnetic order": "ferromagnetic", "spin moment of Ir": 0.45}}], "meta-GGAs": [{"method": "LAK", "program": "VASP 6.6.1", "qualified_as": {"magnetic order": "undecided"}, "caution": "Some of these results are doubtful; see the notes after them.", "values": {"magnetic order": "ferromagnetic", "spin moment of Ir": 0.51}, "notes_on_the_results": {"notes": ["Another order, which lay 3.6 meV per Ir below parallel spins in the rougher runs, has no final run on this state's structure. So their lead may be smaller, and none is counted."]}}, {"method": "MS2", "program": "VASP 6.6.1", "qualified_as": {"magnetic order": "undecided"}, "notes": ["In our tests on magnetic metals, MS2's runs in VASP on one structure settled in states up to 0.17 eV per atom apart."], "values": {"magnetic order": "ferromagnetic", "spin moment of Ir": 0.46}}, {"method": "revTPSS", "program": "VASP 6.6.1", "qualified_as": {"magnetic order": "undecided"}, "values": {"magnetic order": "ferromagnetic", "spin moment of Ir": 0.46}}, {"method": "r²SCAN", "program": "our DFT code", "qualified_as": {"magnetic order": "undecided"}, "values": {"magnetic order": "antiferromagnetic", "spin moment of Ir": 0.45}, "vCPU_hours": 1.5, "H100_GPU_hours": 0.0033, "longest_run": "Our DFT code, r²SCAN single point with band energies (24 atoms, 405 k-points, bands at 244 k-points, spin-polarised): 1.9 min on 16 vCPUs (Intel Xeon)"}, {"method": "r²SCAN+D3", "program": "our DFT code", "qualified_as": {"magnetic order": "undecided"}, "values": {"magnetic order": "antiferromagnetic", "spin moment of Ir": 0.45}, "vCPU_hours": 1.5, "longest_run": "Our DFT code, r²SCAN+D3 single point with band energies (24 atoms, 405 k-points, bands at 18 k-points, spin-polarised): 63 s on 16 vCPUs (Intel Xeon)"}, {"method": "r²SCAN+D4", "program": "our DFT code", "qualified_as": {"magnetic order": "undecided"}, "values": {"magnetic order": "antiferromagnetic", "spin moment of Ir": 0.45}, "vCPU_hours": 1.2, "longest_run": "Our DFT code, r²SCAN+D4 single point with band energies (24 atoms, 405 k-points, bands at 244 k-points, spin-polarised): 46 s on 16 vCPUs (AMD EPYC)"}, {"method": "r²SCAN+rVV10", "program": "our DFT code", "qualified_as": {"magnetic order": "undecided"}, "values": {"magnetic order": "antiferromagnetic", "spin moment of Ir": 0.45}, "vCPU_hours": 1.7, "longest_run": "Our DFT code, r²SCAN+rVV10 single point with density of states (24 atoms, 75 k-points, 600-point k-mesh for the density of states, spin-polarised): 66 s on 16 vCPUs (Intel Xeon)"}, {"method": "SCAN", "program": "VASP 6.6.1", "qualified_as": {"magnetic order": "undecided"}, "values": {"magnetic order": "ferromagnetic", "spin moment of Ir": 0.45}}], "hybrid functionals": [{"method": "B3LYP", "program": "our DFT code", "qualified_as": {"magnetic order": "its energy against the other sort of order wasn't established"}, "values": {"magnetic order": "ferromagnetic", "spin moment of Ir": 0.48}, "vCPU_hours": 74, "H100_GPU_hours": 0.0011, "longest_run": "Our DFT code, B3LYP relaxation (24 atoms, 72 k-points, spin-polarised, 10 steps): 83 min on 32 vCPUs (AMD EPYC)"}, {"method": "HSE06", "program": "our DFT code", "qualified_as": {"magnetic order": "its energy against the other sort of order wasn't established"}, "values": {"magnetic order": "ferromagnetic", "spin moment of Ir": 0.49}, "vCPU_hours": 96, "H100_GPU_hours": 0.0011, "longest_run": "Our DFT code, HSE06 relaxation (24 atoms, 72 k-points, spin-polarised, 8 steps): 1.9 h on 32 vCPUs (AMD EPYC)"}, {"method": "HSE06+D3", "program": "our DFT code", "qualified_as": {"magnetic order": "its energy against the other sort of order wasn't established"}, "values": {"magnetic order": "ferromagnetic", "spin moment of Ir": 0.49}, "vCPU_hours": 52, "longest_run": "Our DFT code, HSE06+D3 relaxation (24 atoms, 72 k-points, spin-polarised, 7 steps): 46 min on 32 vCPUs (AMD EPYC)"}, {"method": "HSEsol", "program": "our DFT code", "qualified_as": {"magnetic order": "its energy against the other sort of order wasn't established"}, "values": {"magnetic order": "ferromagnetic", "spin moment of Ir": 0.47}, "vCPU_hours": 124, "H100_GPU_hours": 0.0011, "longest_run": "Our DFT code, HSEsol relaxation (24 atoms, 72 k-points, spin-polarised, 9 steps): 97 min on 32 vCPUs (Intel Xeon)"}, {"method": "PBE0", "program": "our DFT code", "qualified_as": {"magnetic order": "its energy against the other sort of order wasn't established"}, "values": {"magnetic order": "ferromagnetic", "spin moment of Ir": 0.49}, "vCPU_hours": 78, "H100_GPU_hours": 0.0011, "longest_run": "Our DFT code, PBE0 relaxation (24 atoms, 72 k-points, spin-polarised, 8 steps): 85 min on 32 vCPUs (AMD EPYC)"}, {"method": "r²SCAN0", "program": "our DFT code", "qualified_as": {"magnetic order": "its energy against the other sort of order wasn't established"}, "values": {"magnetic order": "ferromagnetic", "spin moment of Ir": 0.51}, "vCPU_hours": 84, "H100_GPU_hours": 0.0011, "longest_run": "Our DFT code, r²SCAN0 relaxation (24 atoms, 72 k-points, spin-polarised, 8 steps): 84 min on 32 vCPUs (Intel Xeon)"}, {"method": "r²SCANh", "program": "our DFT code", "qualified_as": {"magnetic order": "its energy against the other sort of order wasn't established"}, "values": {"magnetic order": "ferromagnetic", "spin moment of Ir": 0.47}, "vCPU_hours": 68, "H100_GPU_hours": 0.0011, "longest_run": "Our DFT code, r²SCANh relaxation (24 atoms, 72 k-points, spin-polarised, 9 steps): 65 min on 32 vCPUs (AMD EPYC)"}]}, "without_a_value": [{"methods": ["r²SCAN-L in VASP"], "why": "Our set-up doesn't run it."}, {"methods": ["OFR2 in VASP"], "why": "Our set-up doesn't run it."}]}